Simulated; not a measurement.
{"formula": "TlGaSe2", "space_group": "C2/c", "property": "cell", "units": {"volume": "Å³ per atom", "a": "Å", "b": "Å", "c": "Å", "β": "degrees"}, "notes": ["The measured volume is a single paper's, mostly at room temperature, and other papers' can differ from it by 1 or 2%.", "A calculated cell leaves out zero-point and thermal expansion, unless its method names them.", "The starting structure is a measured one from the Crystallography Open Database, with 32 atoms in the primitive cell.", "The measured cell has been carried to the calculated one's setting, which needn't be its paper's.", "A method without structure_from relaxed the crystal itself. Its time sums all of its runs on this crystal, with any search of magnetic orders. A method with structure_from starts from that ground state, whose runs its time leaves out, and so does one with relaxed_again_from, which then relaxes the crystal by its own method. Runs on elements and free atoms, which many crystals share, are mostly left out too. Machines differ, so like runs' times can differ severalfold. K-points are counted before symmetry."], "caution": "Some of these results are doubtful; see the notes after them.", "measured": [{"quantity": "volume", "value": 28.0, "conditions": "at an unlisted temperature", "source": "Johnsen et al., Chemistry of Materials, 2011; COD 4000782"}, {"quantity": "a", "value": 10.779, "conditions": "at an unlisted temperature", "source": "Johnsen et al., Chemistry of Materials, 2011; COD 4000782"}, {"quantity": "b", "value": 10.776, "conditions": "at an unlisted temperature", "source": "Johnsen et al., Chemistry of Materials, 2011; COD 4000782"}, {"quantity": "c", "value": 15.663, "conditions": "at an unlisted temperature", "source": "Johnsen et al., Chemistry of Materials, 2011; COD 4000782"}, {"quantity": "β", "value": 99.99, "conditions": "at an unlisted temperature", "source": "Johnsen et al., Chemistry of Materials, 2011; COD 4000782"}], "calculated": {"the local density approximation": [{"method": "LDA", "program": "our DFT code", "values": {"volume": 26.24, "a": 10.596, "b": 10.595, "c": 15.142, "β": 98.88}, "minus_measured": {"volume": -1.76, "a": -0.183, "b": -0.181, "c": -0.521, "β": -1.11}, "volume_above_measured_percent": -6.3, "vCPU_hours": 2.3, "longest_run": "Our DFT code, LDA relaxation (32 atoms, 16 k-points, 10 steps): 91 s on 16 vCPUs (Intel Xeon)"}], "GGAs": [{"method": "AM05", "program": "VASP 6.6.1", "caution": "Some of these results are doubtful; see the notes after them.", "values": {"volume": 28.58, "a": 10.852, "b": 10.83, "c": 15.776, "β": 99.43}, "minus_measured": {"volume": 0.58, "a": 0.073, "b": 0.054, "c": 0.113, "β": -0.56}, "volume_above_measured_percent": 2.1}, {"method": "BLYP", "program": "our DFT code", "caution": "Some of these results are doubtful; see the notes after them.", "values": {"volume": 33.18}, "minus_measured": {"volume": 5.18}, "volume_above_measured_percent": 18.5, "vCPU_hours": 2.1, "longest_run": "Our DFT code, BLYP relaxation (32 atoms, 12 k-points, 7 steps): 99 s on 16 vCPUs (Intel Xeon)"}, {"method": "PBE", "program": "VASP 6.6.1", "caution": "Some of these results are doubtful; see the notes after them.", "values": {"volume": 30.05}, "minus_measured": {"volume": 2.05}, "volume_above_measured_percent": 7.3}, {"method": "PBE", "program": "our DFT code", "caution": "Some of these results are doubtful; see the notes after them.", "values": {"volume": 30.03}, "minus_measured": {"volume": 2.03}, "volume_above_measured_percent": 7.3, "vCPU_hours": 0.77, "longest_run": "Our DFT code, PBE single point with band energies (32 atoms, 16 k-points, bands at 41 k-points): 39 s on 16 vCPUs (AMD EPYC)"}, {"method": "PBEsol", "program": "our DFT code", "values": {"volume": 27.51, "a": 10.746, "b": 10.73, "c": 15.526, "β": 100.42}, "minus_measured": {"volume": -0.49, "a": -0.033, "b": -0.046, "c": -0.137, "β": 0.43}, "volume_above_measured_percent": -1.7, "vCPU_hours": 0.92, "longest_run": "Our DFT code, PBEsol single point (32 atoms, 16 k-points, spin-polarised): 59 s on 16 vCPUs (Intel Xeon)"}, {"method": "PBEsol", "program": "VASP 6.6.1", "values": {"volume": 27.56, "a": 10.742, "b": 10.745, "c": 15.511, "β": 99.83}, "minus_measured": {"volume": -0.44, "a": -0.037, "b": -0.031, "c": -0.152, "β": -0.16}, "volume_above_measured_percent": -1.5}, {"method": "revPBE", "program": "our DFT code", "caution": "Some of these results are doubtful; see the notes after them.", "values": {"volume": 32.35}, "minus_measured": {"volume": 4.35}, "volume_above_measured_percent": 15.5, "vCPU_hours": 2.3, "longest_run": "Our DFT code, revPBE relaxation (32 atoms, 16 k-points, 11 steps): 1.8 min on 16 vCPUs (Intel Xeon)"}, {"method": "RPBE", "program": "our DFT code", "caution": "Some of these results are doubtful; see the notes after them.", "values": {"volume": 33.32}, "minus_measured": {"volume": 5.32}, "volume_above_measured_percent": 19.0, "vCPU_hours": 1.8, "longest_run": "Our DFT code, RPBE relaxation (32 atoms, 9 k-points, 11 steps): 84 s on 16 vCPUs (Intel Xeon)"}], "GGAs with dispersion forces": [{"method": "BEEF-vdW", "program": "VASP 6.6.1", "values": {"volume": 30.8, "a": 11.101, "b": 11.076, "c": 16.274, "β": 99.89}, "minus_measured": {"volume": 2.8, "a": 0.322, "b": 0.3, "c": 0.611, "β": -0.1}, "volume_above_measured_percent": 10.0}, {"method": "optB86b-vdW", "program": "VASP 6.6.1", "caution": "Some of these results are doubtful; see the notes after them.", "values": {"volume": 28.05, "a": 10.811, "b": 10.823, "c": 15.722, "β": 102.64}, "minus_measured": {"volume": 0.05, "a": 0.032, "b": 0.047, "c": 0.059, "β": 2.65}, "volume_above_measured_percent": 0.2}, {"method": "optB88-vdW", "program": "VASP 6.6.1", "values": {"volume": 28.73, "a": 10.902, "b": 10.904, "c": 15.822, "β": 102.13}, "minus_measured": {"volume": 0.73, "a": 0.123, "b": 0.128, "c": 0.159, "β": 2.14}, "volume_above_measured_percent": 2.6}, {"method": "PBE+D3", "program": "our DFT code", "caution": "Some of these results are doubtful; see the notes after them.", "values": {"volume": 28.6, "a": 10.856, "b": 10.835, "c": 15.98, "β": 103.17}, "minus_measured": {"volume": 0.6, "a": 0.077, "b": 0.059, "c": 0.317, "β": 3.18}, "volume_above_measured_percent": 2.1, "vCPU_hours": 1.3, "longest_run": "Our DFT code, PBE+D3 relaxation (32 atoms, 16 k-points, 13 steps): 57 s on 16 vCPUs (AMD EPYC)"}, {"method": "rev-vdW-DF2", "program": "VASP 6.6.1", "caution": "Some of these results are doubtful; see the notes after them.", "values": {"volume": 28.31, "a": 10.837, "b": 10.844, "c": 15.761, "β": 102.01}, "minus_measured": {"volume": 0.31, "a": 0.058, "b": 0.068, "c": 0.098, "β": 2.02}, "volume_above_measured_percent": 1.1}, {"method": "revPBE+D3", "program": "our DFT code", "caution": "Some of these results are doubtful; see the notes after them.", "values": {"volume": 28.25, "a": 10.819, "b": 10.832, "c": 15.48, "β": 94.67}, "minus_measured": {"volume": 0.25, "a": 0.04, "b": 0.056, "c": -0.183, "β": -5.32}, "volume_above_measured_percent": 0.9, "vCPU_hours": 2.6, "longest_run": "Our DFT code, revPBE+D3 relaxation (32 atoms, 16 k-points, 13 steps): 2.3 min on 16 vCPUs (Intel Xeon)"}, {"method": "rVV10", "program": "VASP 6.6.1", "caution": "Some of these results are doubtful; see the notes after them.", "values": {"volume": 29.02, "a": 10.973, "b": 10.969, "c": 15.836, "β": 102.97}, "minus_measured": {"volume": 1.02, "a": 0.194, "b": 0.193, "c": 0.173, "β": 2.98}, "volume_above_measured_percent": 3.7}, {"method": "vdW-DF-cx", "program": "VASP 6.6.1", "caution": "Some of these results are doubtful; see the notes after them.", "values": {"volume": 27.34, "a": 10.754, "b": 10.751, "c": 15.587, "β": 103.82}, "minus_measured": {"volume": -0.66, "a": -0.025, "b": -0.025, "c": -0.076, "β": 3.83}, "volume_above_measured_percent": -2.3}, {"method": "vdW-DF2", "program": "VASP 6.6.1", "values": {"volume": 32.12, "a": 11.318, "b": 11.287, "c": 16.355, "β": 100.34}, "minus_measured": {"volume": 4.12, "a": 0.539, "b": 0.511, "c": 0.692, "β": 0.35}, "volume_above_measured_percent": 14.7}, {"method": "vdW-DF3-opt2", "program": "VASP 6.6.1", "caution": "Some of these results are doubtful; see the notes after them.", "values": {"volume": 28.03, "a": 10.805, "b": 10.816, "c": 15.705, "β": 102.23}, "minus_measured": {"volume": 0.03, "a": 0.026, "b": 0.04, "c": 0.042, "β": 2.24}, "volume_above_measured_percent": 0.1}], "meta-GGAs": [{"method": "LAK", "program": "VASP 6.6.1", "values": {"volume": 30.41, "a": 11.062, "b": 11.037, "c": 16.192, "β": 100.12}, "minus_measured": {"volume": 2.41, "a": 0.283, "b": 0.261, "c": 0.529, "β": 0.13}, "volume_above_measured_percent": 8.6}, {"method": "MS2", "program": "VASP 6.6.1", "values": {"volume": 28.11, "a": 10.82, "b": 10.809, "c": 15.624, "β": 100.09}, "minus_measured": {"volume": 0.11, "a": 0.041, "b": 0.033, "c": -0.039, "β": 0.1}, "volume_above_measured_percent": 0.4}, {"method": "OFR2", "program": "VASP 6.6.1", "values": {"volume": 27.59, "a": 10.742, "b": 10.732, "c": 15.578, "β": 100.48}, "minus_measured": {"volume": -0.41, "a": -0.037, "b": -0.044, "c": -0.085, "β": 0.49}, "volume_above_measured_percent": -1.4}, {"method": "revTPSS", "program": "VASP 6.6.1", "values": {"volume": 28.3, "a": 10.802, "b": 10.803, "c": 15.758, "β": 99.96}, "minus_measured": {"volume": 0.3, "a": 0.023, "b": 0.027, "c": 0.095, "β": -0.03}, "volume_above_measured_percent": 1.1}, {"method": "r²SCAN", "program": "our DFT code", "values": {"volume": 28.62, "a": 10.856, "b": 10.841, "c": 15.801, "β": 99.97}, "minus_measured": {"volume": 0.62, "a": 0.077, "b": 0.065, "c": 0.138, "β": -0.02}, "volume_above_measured_percent": 2.2, "vCPU_hours": 1.6, "longest_run": "Our DFT code, r²SCAN relaxation (32 atoms, 16 k-points, 10 steps): 1.9 min on 16 vCPUs (AMD EPYC)"}, {"method": "r²SCAN", "program": "VASP 6.6.1", "values": {"volume": 28.61, "a": 10.846, "b": 10.849, "c": 15.787, "β": 99.77}, "minus_measured": {"volume": 0.61, "a": 0.067, "b": 0.073, "c": 0.124, "β": -0.22}, "volume_above_measured_percent": 2.2}, {"method": "r²SCAN", "program": "ABINIT 10.8.3", "values": {"volume": 28.61, "a": 10.843, "b": 10.844, "c": 15.801, "β": 99.73}, "minus_measured": {"volume": 0.61, "a": 0.064, "b": 0.068, "c": 0.138, "β": -0.26}, "volume_above_measured_percent": 2.2}, {"method": "r²SCAN+D3", "program": "our DFT code", "caution": "Some of these results are doubtful; see the notes after them.", "values": {"volume": 28.48, "a": 10.814, "b": 10.804, "c": 15.862, "β": 100.42}, "minus_measured": {"volume": 0.48, "a": 0.035, "b": 0.028, "c": 0.199, "β": 0.43}, "volume_above_measured_percent": 1.7, "vCPU_hours": 2.3, "longest_run": "Our DFT code, r²SCAN+D3 relaxation (32 atoms, 16 k-points, 9 steps): 2.4 min on 16 vCPUs (Intel Xeon)"}, {"method": "r²SCAN+D4", "program": "our DFT code", "values": {"volume": 29.39, "a": 10.891, "b": 10.876, "c": 16.156, "β": 100.65}, "minus_measured": {"volume": 1.39, "a": 0.112, "b": 0.1, "c": 0.493, "β": 0.66}, "volume_above_measured_percent": 5.0, "vCPU_hours": 2.4, "longest_run": "Our DFT code, r²SCAN+D4 relaxation (32 atoms, 48 k-points, 3 steps): 1.7 min on 16 vCPUs (Intel Xeon)"}, {"method": "r²SCAN+rVV10", "program": "our DFT code", "values": {"volume": 27.71, "a": 10.753, "b": 10.746, "c": 15.628, "β": 100.84}, "minus_measured": {"volume": -0.29, "a": -0.026, "b": -0.03, "c": -0.035, "β": 0.85}, "volume_above_measured_percent": -1.0, "vCPU_hours": 1.1, "longest_run": "Our DFT code, r²SCAN+rVV10 relaxation (32 atoms, 16 k-points, 8 steps): 38 s on 16 vCPUs (AMD EPYC)"}, {"method": "r²SCAN-L", "program": "VASP 6.6.1", "values": {"volume": 29.08, "a": 10.892, "b": 10.881, "c": 15.934, "β": 99.77}, "minus_measured": {"volume": 1.08, "a": 0.113, "b": 0.105, "c": 0.271, "β": -0.22}, "volume_above_measured_percent": 3.9}], "hybrid functionals": [{"method": "B3LYP", "program": "our DFT code", "caution": "Some of these results are doubtful; see the notes after them.", "values": {"volume": 31.79}, "minus_measured": {"volume": 3.79}, "volume_above_measured_percent": 13.6, "vCPU_hours": 3.6, "longest_run": "Our DFT code, B3LYP relaxation (32 atoms, 9 k-points, 8 steps): 2.9 min on 32 vCPUs (AMD EPYC)"}, {"method": "HSE06", "program": "our DFT code", "values": {"volume": 29.4, "a": 10.95, "b": 10.879, "c": 16.016, "β": 99.52}, "minus_measured": {"volume": 1.4, "a": 0.171, "b": 0.103, "c": 0.353, "β": -0.47}, "volume_above_measured_percent": 5.0, "vCPU_hours": 2.8, "longest_run": "Our DFT code, r²SCAN relaxation (32 atoms, 16 k-points, 10 steps): 1.9 min on 16 vCPUs (AMD EPYC)"}, {"method": "HSE06", "program": "VASP 6.6.1", "values": {"volume": 29.31, "a": 10.904, "b": 10.903, "c": 16.028, "β": 100.11}, "minus_measured": {"volume": 1.31, "a": 0.125, "b": 0.127, "c": 0.365, "β": 0.12}, "volume_above_measured_percent": 4.7}, {"method": "HSE06+D3", "program": "our DFT code", "caution": "Some of these results are doubtful; see the notes after them.", "values": {"volume": 28.1, "a": 10.814, "b": 10.723, "c": 15.969, "β": 103.82}, "minus_measured": {"volume": 0.1, "a": 0.035, "b": -0.053, "c": 0.306, "β": 3.83}, "volume_above_measured_percent": 0.4, "vCPU_hours": 4.3, "longest_run": "Our DFT code, HSE06+D3 relaxation (32 atoms, 9 k-points, 12 steps): 3.9 min on 32 vCPUs (Intel Xeon)"}, {"method": "HSEsol", "program": "our DFT code", "values": {"volume": 27.66, "a": 10.765, "b": 10.694, "c": 15.615, "β": 99.93}, "minus_measured": {"volume": -0.34, "a": -0.014, "b": -0.082, "c": -0.048, "β": -0.06}, "volume_above_measured_percent": -1.2, "vCPU_hours": 17, "longest_run": "Our DFT code, HSEsol relaxation (32 atoms, 9 k-points, 8 steps): 23 min on 32 vCPUs (AMD EPYC)"}, {"method": "PBE0", "program": "our DFT code", "values": {"volume": 29.29, "a": 10.936, "b": 10.866, "c": 16, "β": 99.55}, "minus_measured": {"volume": 1.29, "a": 0.157, "b": 0.09, "c": 0.337, "β": -0.44}, "volume_above_measured_percent": 4.6, "vCPU_hours": 3.7, "longest_run": "Our DFT code, PBE0 relaxation (32 atoms, 9 k-points, 7 steps): 2.1 min on 32 vCPUs (AMD EPYC)"}, {"method": "r²SCAN0", "program": "our DFT code", "values": {"volume": 28.53, "a": 10.839, "b": 10.795, "c": 15.832, "β": 99.73}, "minus_measured": {"volume": 0.53, "a": 0.06, "b": 0.019, "c": 0.169, "β": -0.26}, "volume_above_measured_percent": 1.9, "vCPU_hours": 3.5, "longest_run": "Our DFT code, r²SCAN0 relaxation (32 atoms, 9 k-points, 7 steps): 2.2 min on 32 vCPUs (AMD EPYC)"}, {"method": "r²SCANh", "program": "our DFT code", "values": {"volume": 28.6, "a": 10.86, "b": 10.81, "c": 15.826, "β": 99.94}, "minus_measured": {"volume": 0.6, "a": 0.081, "b": 0.034, "c": 0.163, "β": -0.05}, "volume_above_measured_percent": 2.1, "vCPU_hours": 3.6, "longest_run": "Our DFT code, r²SCANh relaxation (32 atoms, 9 k-points, 6 steps): 2.7 min on 32 vCPUs (Intel Xeon)"}]}, "without_a_value": [{"methods": ["SCAN in VASP"], "why": "It gave no result. The electrons did not reach self-consistency."}], "notes_on_the_results": {"notes_on_several_methods": [{"methods": ["AM05", "BLYP", "PBE", "revPBE", "RPBE", "optB86b-vdW", "PBE+D3", "rev-vdW-DF2", "revPBE+D3", "rVV10", "vdW-DF-cx", "vdW-DF3-opt2", "B3LYP", "HSE06 in VASP 6.6.1", "HSE06+D3"], "note": "Its relaxation moved far from the starting structure, so its bonding may differ from the real crystal's."}, {"methods": ["PBE+D3", "revPBE+D3", "r²SCAN+D3", "HSE06+D3"], "note": "D3's coefficients change steeply with this crystal's size, which may have given it a false cell, energy, modulus or magnetic order."}]}}